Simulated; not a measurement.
{"formula": "P2Se5", "space_group": "P2_1/c", "property": "cell", "units": {"volume": "Å³ per atom", "a": "Å", "b": "Å", "c": "Å", "β": "degrees"}, "notes": ["The measured volume is a single paper's, mostly at room temperature, and other papers' can differ from it by 1 or 2%.", "A calculated cell leaves out zero-point and thermal expansion, unless its method names them.", "The starting structure is a measured one from the Crystallography Open Database, with 28 atoms in the primitive cell.", "The measured cell has been carried to the calculated one's setting, which needn't be its paper's.", "A method without structure_from relaxed the crystal itself. Its time sums all of its runs on this crystal, with any search of magnetic orders. A method with structure_from starts from that ground state, whose runs its time leaves out, and so does one with relaxed_again_from, which then relaxes the crystal by its own method. Runs on elements and free atoms, which many crystals share, are mostly left out too. Machines differ, so like runs' times can differ severalfold. K-points are counted before symmetry."], "caution": "Some of these results are doubtful; see the notes after them.", "measured": [{"quantity": "volume", "value": 26.97, "conditions": "at 295 K", "source": "Blachnik et al., Acta Crystallographica C, 1994; COD 2009739"}, {"quantity": "a", "value": 6.944, "conditions": "at 295 K", "source": "Blachnik et al., Acta Crystallographica C, 1994; COD 2009739"}, {"quantity": "b", "value": 20.42, "conditions": "at 295 K", "source": "Blachnik et al., Acta Crystallographica C, 1994; COD 2009739"}, {"quantity": "c", "value": 5.836, "conditions": "at 295 K", "source": "Blachnik et al., Acta Crystallographica C, 1994; COD 2009739"}, {"quantity": "β", "value": 114.15, "conditions": "at 295 K", "source": "Blachnik et al., Acta Crystallographica C, 1994; COD 2009739"}], "calculated": {"the local density approximation": [{"method": "LDA", "program": "our DFT code", "values": {"volume": 23.33, "a": 6.78, "b": 19.445, "c": 5.376, "β": 112.82}, "minus_measured": {"volume": -3.64, "a": -0.164, "b": -0.975, "c": -0.46, "β": -1.33}, "volume_above_measured_percent": -13.5, "vCPU_hours": 1.2, "longest_run": "Our DFT code, LDA relaxation (28 atoms, 30 k-points, 8 steps): 84 s on 16 vCPUs (AMD EPYC)"}], "GGAs": [{"method": "AM05", "program": "VASP 6.6.1", "values": {"volume": 30.94, "a": 7.074, "b": 22.32, "c": 6.012, "β": 114.15}, "minus_measured": {"volume": 3.97, "a": 0.13, "b": 1.9, "c": 0.176, "β": 0.0}, "volume_above_measured_percent": 14.7}, {"method": "BLYP", "program": "our DFT code", "caution": "Some of these results are doubtful; see the notes after them.", "values": {"volume": 163.81}, "minus_measured": {"volume": 136.84}, "volume_above_measured_percent": 507.4, "vCPU_hours": 3.4, "longest_run": "Our DFT code, BLYP relaxation (28 atoms, 12 k-points, 27 steps): 9.8 min on 16 vCPUs (Intel Xeon)"}, {"method": "PBE", "program": "VASP 6.6.1", "caution": "Some of these results are doubtful; see the notes after them.", "values": {"volume": 32.64, "a": 7.207, "b": 22.383, "c": 6.226, "β": 114.49}, "minus_measured": {"volume": 5.67, "a": 0.263, "b": 1.963, "c": 0.39, "β": 0.34}, "volume_above_measured_percent": 21.0}, {"method": "PBE", "program": "our DFT code", "caution": "Some of these results are doubtful; see the notes after them.", "values": {"volume": 32.74, "a": 7.21, "b": 22.382, "c": 6.251, "β": 114.67}, "minus_measured": {"volume": 5.77, "a": 0.266, "b": 1.962, "c": 0.415, "β": 0.52}, "volume_above_measured_percent": 21.4, "vCPU_hours": 0.87, "longest_run": "Our DFT code, PBE single point with band energies (28 atoms, 12 k-points, bands at 69 k-points): 49 s on 16 vCPUs (Intel Xeon)"}, {"method": "PBEsol", "program": "our DFT code", "values": {"volume": 25.05, "a": 6.889, "b": 20.023, "c": 5.525, "β": 113.04}, "minus_measured": {"volume": -1.92, "a": -0.055, "b": -0.397, "c": -0.311, "β": -1.11}, "volume_above_measured_percent": -7.1, "vCPU_hours": 0.97, "longest_run": "Our DFT code, PBEsol relaxation (28 atoms, 30 k-points, 6 steps): 59 s on 16 vCPUs (Intel Xeon)"}, {"method": "PBEsol", "program": "VASP 6.6.1", "values": {"volume": 25.05, "a": 6.89, "b": 20.024, "c": 5.527, "β": 113.06}, "minus_measured": {"volume": -1.92, "a": -0.054, "b": -0.396, "c": -0.309, "β": -1.09}, "volume_above_measured_percent": -7.1}, {"method": "revPBE", "program": "our DFT code", "caution": "Some of these results are doubtful; see the notes after them.", "values": {"volume": 62.37}, "minus_measured": {"volume": 35.4}, "volume_above_measured_percent": 131.3, "vCPU_hours": 1.1, "longest_run": "Our DFT code, revPBE relaxation (28 atoms, 12 k-points, 22 steps): 85 s on 16 vCPUs (AMD EPYC)"}, {"method": "RPBE", "program": "our DFT code", "caution": "Some of these results are doubtful; see the notes after them.", "values": {"volume": 52.23, "a": 8.129, "b": 26.357, "c": 7.591, "β": 115.94}, "minus_measured": {"volume": 25.26, "a": 1.185, "b": 5.937, "c": 1.755, "β": 1.79}, "volume_above_measured_percent": 93.7, "vCPU_hours": 1.1, "longest_run": "Our DFT code, RPBE relaxation (28 atoms, 12 k-points, 16 steps): 1.8 min on 16 vCPUs (Intel Xeon)"}], "GGAs with dispersion forces": [{"method": "BEEF-vdW", "program": "VASP 6.6.1", "values": {"volume": 33.06, "a": 7.287, "b": 22.242, "c": 6.286, "β": 114.71}, "minus_measured": {"volume": 6.09, "a": 0.343, "b": 1.822, "c": 0.45, "β": 0.56}, "volume_above_measured_percent": 22.6}, {"method": "optB86b-vdW", "program": "VASP 6.6.1", "values": {"volume": 25.79, "a": 6.931, "b": 20.139, "c": 5.635, "β": 113.33}, "minus_measured": {"volume": -1.18, "a": -0.013, "b": -0.281, "c": -0.201, "β": -0.82}, "volume_above_measured_percent": -4.4}, {"method": "optB88-vdW", "program": "VASP 6.6.1", "values": {"volume": 26.76, "a": 6.989, "b": 20.36, "c": 5.742, "β": 113.51}, "minus_measured": {"volume": -0.21, "a": 0.045, "b": -0.06, "c": -0.094, "β": -0.64}, "volume_above_measured_percent": -0.8}, {"method": "PBE+D3", "program": "our DFT code", "values": {"volume": 24.88, "a": 6.885, "b": 19.843, "c": 5.551, "β": 113.29}, "minus_measured": {"volume": -2.09, "a": -0.059, "b": -0.577, "c": -0.285, "β": -0.86}, "volume_above_measured_percent": -7.7, "vCPU_hours": 0.84, "longest_run": "Our DFT code, PBE+D3 relaxation (28 atoms, 30 k-points, 6 steps): 52 s on 16 vCPUs (AMD EPYC)"}, {"method": "rev-vdW-DF2", "program": "VASP 6.6.1", "values": {"volume": 25.84, "a": 6.938, "b": 20.136, "c": 5.638, "β": 113.3}, "minus_measured": {"volume": -1.13, "a": -0.006, "b": -0.284, "c": -0.198, "β": -0.85}, "volume_above_measured_percent": -4.2}, {"method": "revPBE+D3", "program": "our DFT code", "values": {"volume": 23.37, "a": 6.79, "b": 19.378, "c": 5.409, "β": 113.16}, "minus_measured": {"volume": -3.6, "a": -0.154, "b": -1.042, "c": -0.427, "β": -0.99}, "volume_above_measured_percent": -13.3, "vCPU_hours": 0.97, "longest_run": "Our DFT code, revPBE+D3 relaxation (28 atoms, 12 k-points, 11 steps): 63 s on 16 vCPUs (AMD EPYC)"}, {"method": "rVV10", "program": "VASP 6.6.1", "values": {"volume": 26.92, "a": 7.009, "b": 20.337, "c": 5.77, "β": 113.61}, "minus_measured": {"volume": -0.05, "a": 0.065, "b": -0.083, "c": -0.066, "β": -0.54}, "volume_above_measured_percent": -0.2}, {"method": "vdW-DF-cx", "program": "VASP 6.6.1", "values": {"volume": 24.83, "a": 6.877, "b": 19.879, "c": 5.531, "β": 113.15}, "minus_measured": {"volume": -2.14, "a": -0.067, "b": -0.541, "c": -0.305, "β": -1.0}, "volume_above_measured_percent": -7.9}, {"method": "vdW-DF2", "program": "VASP 6.6.1", "values": {"volume": 30.81, "a": 7.248, "b": 21.291, "c": 6.121, "β": 114.02}, "minus_measured": {"volume": 3.84, "a": 0.304, "b": 0.871, "c": 0.285, "β": -0.13}, "volume_above_measured_percent": 14.3}, {"method": "vdW-DF3-opt2", "program": "VASP 6.6.1", "values": {"volume": 25.34, "a": 6.905, "b": 20.007, "c": 5.592, "β": 113.28}, "minus_measured": {"volume": -1.63, "a": -0.039, "b": -0.413, "c": -0.244, "β": -0.87}, "volume_above_measured_percent": -6.0}], "meta-GGAs": [{"method": "LAK", "program": "VASP 6.6.1", "values": {"volume": 30.07, "a": 7.11, "b": 21.283, "c": 6.111, "β": 114.42}, "minus_measured": {"volume": 3.1, "a": 0.166, "b": 0.863, "c": 0.275, "β": 0.27}, "volume_above_measured_percent": 11.5}, {"method": "MS2", "program": "VASP 6.6.1", "values": {"volume": 29.35, "a": 7.037, "b": 21.442, "c": 5.962, "β": 113.99}, "minus_measured": {"volume": 2.38, "a": 0.093, "b": 1.022, "c": 0.126, "β": -0.16}, "volume_above_measured_percent": 8.8}, {"method": "OFR2", "program": "VASP 6.6.1", "values": {"volume": 26.42, "a": 6.933, "b": 20.401, "c": 5.703, "β": 113.47}, "minus_measured": {"volume": -0.55, "a": -0.011, "b": -0.019, "c": -0.133, "β": -0.68}, "volume_above_measured_percent": -2.0}, {"method": "revTPSS", "program": "VASP 6.6.1", "values": {"volume": 28.17, "a": 7.037, "b": 21.009, "c": 5.822, "β": 113.59}, "minus_measured": {"volume": 1.2, "a": 0.093, "b": 0.589, "c": -0.014, "β": -0.56}, "volume_above_measured_percent": 4.5}, {"method": "r²SCAN", "program": "our DFT code", "values": {"volume": 29.14, "a": 7.073, "b": 21.166, "c": 5.976, "β": 114.21}, "minus_measured": {"volume": 2.17, "a": 0.129, "b": 0.746, "c": 0.14, "β": 0.06}, "volume_above_measured_percent": 8.1, "vCPU_hours": 1.2, "longest_run": "Our DFT code, r²SCAN relaxation (28 atoms, 54 k-points, 2 steps): 67 s on 16 vCPUs (AMD EPYC)"}, {"method": "r²SCAN", "program": "VASP 6.6.1", "values": {"volume": 29.1, "a": 7.068, "b": 21.153, "c": 5.972, "β": 114.13}, "minus_measured": {"volume": 2.13, "a": 0.124, "b": 0.733, "c": 0.136, "β": -0.02}, "volume_above_measured_percent": 7.9}, {"method": "r²SCAN", "program": "ABINIT 10.8.3", "values": {"volume": 29.07, "a": 7.063, "b": 21.169, "c": 5.968, "β": 114.17}, "minus_measured": {"volume": 2.1, "a": 0.119, "b": 0.749, "c": 0.132, "β": 0.02}, "volume_above_measured_percent": 7.8}, {"method": "r²SCAN+D3", "program": "our DFT code", "values": {"volume": 26.81, "a": 6.958, "b": 20.425, "c": 5.778, "β": 113.9}, "minus_measured": {"volume": -0.16, "a": 0.014, "b": 0.005, "c": -0.058, "β": -0.25}, "volume_above_measured_percent": -0.6, "vCPU_hours": 0.8, "longest_run": "Our DFT code, r²SCAN+D3 relaxation (28 atoms, 54 k-points, 2 steps): 62 s on 16 vCPUs (AMD EPYC)"}, {"method": "r²SCAN+D4", "program": "our DFT code", "values": {"volume": 27.21, "a": 6.979, "b": 20.546, "c": 5.814, "β": 113.95}, "minus_measured": {"volume": 0.24, "a": 0.035, "b": 0.126, "c": -0.022, "β": -0.2}, "volume_above_measured_percent": 0.9, "vCPU_hours": 0.65, "H100_GPU_hours": 0.00093, "longest_run": "Our DFT code, r²SCAN+D4 single point with band energies (28 atoms, 16 k-points, bands at 20 k-points): 3.4 min on 4 vCPUs (AMD EPYC 7R43)"}, {"method": "r²SCAN+rVV10", "program": "our DFT code", "values": {"volume": 26.76, "a": 6.954, "b": 20.427, "c": 5.768, "β": 113.88}, "minus_measured": {"volume": -0.21, "a": 0.01, "b": 0.007, "c": -0.068, "β": -0.27}, "volume_above_measured_percent": -0.8, "vCPU_hours": 0.64, "H100_GPU_hours": 0.00089, "longest_run": "Our DFT code, r²SCAN+rVV10 single point (28 atoms, 12 k-points, spin-polarised): 3.0 min on 4 vCPUs (AMD EPYC 7R43)"}, {"method": "r²SCAN-L", "program": "VASP 6.6.1", "values": {"volume": 28.76, "a": 7.061, "b": 21.019, "c": 5.937, "β": 113.96}, "minus_measured": {"volume": 1.79, "a": 0.117, "b": 0.599, "c": 0.101, "β": -0.19}, "volume_above_measured_percent": 6.6}, {"method": "SCAN", "program": "VASP 6.6.1", "values": {"volume": 28.36, "a": 7.007, "b": 20.972, "c": 5.92, "β": 114.1}, "minus_measured": {"volume": 1.39, "a": 0.063, "b": 0.552, "c": 0.084, "β": -0.05}, "volume_above_measured_percent": 5.2}], "hybrid functionals": [{"method": "B3LYP", "program": "our DFT code", "caution": "Some of these results are doubtful; see the notes after them.", "values": {"volume": 81.16}, "minus_measured": {"volume": 54.19}, "volume_above_measured_percent": 201.0, "vCPU_hours": 10, "longest_run": "Our DFT code, B3LYP relaxation (28 atoms, 10 k-points, 22 steps): 13 min on 32 vCPUs (AMD EPYC)"}, {"method": "HSE06", "program": "our DFT code", "caution": "Some of these results are doubtful; see the notes after them.", "values": {"volume": 32.95, "a": 7.198, "b": 22.371, "c": 6.329, "β": 115.12}, "minus_measured": {"volume": 5.98, "a": 0.254, "b": 1.951, "c": 0.493, "β": 0.97}, "volume_above_measured_percent": 22.2, "vCPU_hours": 5.1, "longest_run": "Our DFT code, HSE06 relaxation (28 atoms, 10 k-points, 9 steps): 6.7 min on 32 vCPUs (AMD EPYC)"}, {"method": "HSE06", "program": "VASP 6.6.1", "caution": "Some of these results are doubtful; see the notes after them.", "values": {"volume": 32.94, "a": 7.253, "b": 22.402, "c": 6.282, "β": 115.4}, "minus_measured": {"volume": 5.97, "a": 0.309, "b": 1.982, "c": 0.446, "β": 1.25}, "volume_above_measured_percent": 22.1}, {"method": "HSE06+D3", "program": "our DFT code", "values": {"volume": 24.75, "a": 6.831, "b": 19.806, "c": 5.592, "β": 113.67}, "minus_measured": {"volume": -2.22, "a": -0.113, "b": -0.614, "c": -0.244, "β": -0.48}, "volume_above_measured_percent": -8.2, "vCPU_hours": 2.2, "H100_GPU_hours": 0.00089, "longest_run": "Our DFT code, r²SCAN+rVV10 single point (28 atoms, 12 k-points, spin-polarised): 3.0 min on 4 vCPUs (AMD EPYC 7R43)"}, {"method": "HSEsol", "program": "our DFT code", "values": {"volume": 26.95, "a": 6.933, "b": 20.613, "c": 5.781, "β": 114.02}, "minus_measured": {"volume": -0.02, "a": -0.011, "b": 0.193, "c": -0.055, "β": -0.13}, "volume_above_measured_percent": -0.1, "vCPU_hours": 11, "longest_run": "Our DFT code, HSEsol relaxation (28 atoms, 10 k-points, 6 steps): 15 min on 32 vCPUs (AMD EPYC)"}, {"method": "PBE0", "program": "our DFT code", "caution": "Some of these results are doubtful; see the notes after them.", "values": {"volume": 32.9, "a": 7.184, "b": 22.424, "c": 6.32, "β": 115.18}, "minus_measured": {"volume": 5.93, "a": 0.24, "b": 2.004, "c": 0.484, "β": 1.03}, "volume_above_measured_percent": 22.0, "vCPU_hours": 2.9, "longest_run": "Our DFT code, PBE0 relaxation (28 atoms, 10 k-points, 10 steps): 2.3 min on 32 vCPUs (AMD EPYC)"}, {"method": "r²SCAN0", "program": "our DFT code", "values": {"volume": 29.65, "a": 7.069, "b": 21.341, "c": 6.046, "β": 114.46}, "minus_measured": {"volume": 2.68, "a": 0.125, "b": 0.921, "c": 0.21, "β": 0.31}, "volume_above_measured_percent": 10.0, "vCPU_hours": 2.8, "longest_run": "Our DFT code, r²SCAN0 relaxation (28 atoms, 10 k-points, 8 steps): 2.2 min on 32 vCPUs (AMD EPYC)"}, {"method": "r²SCANh", "program": "our DFT code", "values": {"volume": 29.4, "a": 7.072, "b": 21.255, "c": 6.007, "β": 114.28}, "minus_measured": {"volume": 2.43, "a": 0.128, "b": 0.835, "c": 0.171, "β": 0.13}, "volume_above_measured_percent": 9.0, "vCPU_hours": 2.7, "longest_run": "Our DFT code, r²SCANh relaxation (28 atoms, 10 k-points, 6 steps): 2.1 min on 32 vCPUs (AMD EPYC)"}]}, "notes_on_the_results": {"notes_on_several_methods": [{"methods": ["BLYP", "revPBE", "RPBE", "B3LYP"], "note": "Its relaxation moved far from the starting structure, so its bonding may differ from the real crystal's."}, {"methods": ["BLYP", "PBE", "revPBE", "RPBE", "B3LYP", "HSE06", "PBE0"], "note": "Its layers, chains or molecules are all but unbound in this functional, so its volume probably depends on where the relaxation stopped."}]}}